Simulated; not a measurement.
{"formula": "Ba4Ge3S9Cl2", "space_group": "P6_3", "property": "cell", "units": {"volume": "Å³ per atom", "a": "Å", "c": "Å"}, "notes": ["The measured volume is a single paper's, mostly at room temperature, and other papers' can differ from it by 1 or 2%.", "A calculated cell leaves out zero-point and thermal expansion, unless its method names them.", "The starting structure is a measured one from the Crystallography Open Database, with 36 atoms in the primitive cell.", "A method without structure_from relaxed the crystal itself. Its time sums all of its runs on this crystal, with any search of magnetic orders. A method with structure_from starts from that ground state, whose runs its time leaves out, and so does one with relaxed_again_from, which then relaxes the crystal by its own method. Runs on elements and free atoms, which many crystals share, are mostly left out too. Machines differ, so like runs' times can differ severalfold. K-points are counted before symmetry."], "measured": [{"quantity": "volume", "value": 27.96, "conditions": "at an unlisted temperature", "source": "Liu et al., Dalton Transactions, 2017; COD 7041862"}, {"quantity": "a", "value": 9.82, "conditions": "at an unlisted temperature", "source": "Liu et al., Dalton Transactions, 2017; COD 7041862"}, {"quantity": "c", "value": 12.054, "conditions": "at an unlisted temperature", "source": "Liu et al., Dalton Transactions, 2017; COD 7041862"}], "calculated": {"the local density approximation": [{"method": "LDA", "program": "our DFT code", "values": {"volume": 26.08, "a": 9.577, "c": 11.817}, "minus_measured": {"volume": -1.88, "a": -0.243, "c": -0.237}, "volume_above_measured_percent": -6.8, "vCPU_hours": 0.68, "longest_run": "Our DFT code, LDA single point (36 atoms, 18 k-points, spin-polarised): 85 s on 4 vCPUs (Intel Xeon)"}], "GGAs": [{"method": "AM05", "program": "VASP 6.6.1", "values": {"volume": 28.37, "a": 9.868, "c": 12.11}, "minus_measured": {"volume": 0.41, "a": 0.048, "c": 0.056}, "volume_above_measured_percent": 1.5}, {"method": "BLYP", "program": "our DFT code", "values": {"volume": 31.57, "a": 10.272, "c": 12.437}, "minus_measured": {"volume": 3.61, "a": 0.452, "c": 0.383}, "volume_above_measured_percent": 12.9, "vCPU_hours": 0.56, "longest_run": "Our DFT code, BLYP single point (36 atoms, 18 k-points, spin-polarised): 98 s on 4 vCPUs (Intel Xeon)"}, {"method": "PBE", "program": "VASP 6.6.1", "values": {"volume": 29.34, "a": 9.988, "c": 12.225}, "minus_measured": {"volume": 1.38, "a": 0.168, "c": 0.171}, "volume_above_measured_percent": 4.9}, {"method": "PBE", "program": "our DFT code", "values": {"volume": 29.36, "a": 9.991, "c": 12.224}, "minus_measured": {"volume": 1.4, "a": 0.171, "c": 0.17}, "volume_above_measured_percent": 5.0, "vCPU_hours": 0.58, "longest_run": "Our DFT code, PBE single point (36 atoms, 18 k-points, spin-polarised): 57 s on 4 vCPUs (AMD EPYC)"}, {"method": "PBEsol", "program": "our DFT code", "values": {"volume": 27.33, "a": 9.737, "c": 11.984}, "minus_measured": {"volume": -0.63, "a": -0.083, "c": -0.07}, "volume_above_measured_percent": -2.3, "vCPU_hours": 0.62, "longest_run": "Our DFT code, PBEsol single point (36 atoms, 18 k-points, spin-polarised): 58 s on 4 vCPUs (AMD EPYC)"}, {"method": "PBEsol", "program": "VASP 6.6.1", "values": {"volume": 27.35, "a": 9.738, "c": 11.987}, "minus_measured": {"volume": -0.61, "a": -0.082, "c": -0.067}, "volume_above_measured_percent": -2.2}, {"method": "revPBE", "program": "our DFT code", "values": {"volume": 30.9, "a": 10.176, "c": 12.404}, "minus_measured": {"volume": 2.94, "a": 0.356, "c": 0.35}, "volume_above_measured_percent": 10.5, "vCPU_hours": 0.51, "longest_run": "Our DFT code, revPBE single point (36 atoms, 18 k-points, spin-polarised): 59 s on 4 vCPUs (AMD EPYC)"}, {"method": "RPBE", "program": "our DFT code", "values": {"volume": 31.4, "a": 10.233, "c": 12.464}, "minus_measured": {"volume": 3.44, "a": 0.413, "c": 0.41}, "volume_above_measured_percent": 12.3, "vCPU_hours": 0.53, "longest_run": "Our DFT code, RPBE single point (36 atoms, 18 k-points, spin-polarised): 59 s on 4 vCPUs (AMD EPYC)"}], "GGAs with dispersion forces": [{"method": "BEEF-vdW", "program": "VASP 6.6.1", "values": {"volume": 29.81, "a": 10.049, "c": 12.272}, "minus_measured": {"volume": 1.85, "a": 0.229, "c": 0.218}, "volume_above_measured_percent": 6.6}, {"method": "optB86b-vdW", "program": "VASP 6.6.1", "values": {"volume": 27.64, "a": 9.773, "c": 12.029}, "minus_measured": {"volume": -0.32, "a": -0.047, "c": -0.025}, "volume_above_measured_percent": -1.2}, {"method": "optB88-vdW", "program": "VASP 6.6.1", "values": {"volume": 28.11, "a": 9.835, "c": 12.079}, "minus_measured": {"volume": 0.15, "a": 0.015, "c": 0.025}, "volume_above_measured_percent": 0.5}, {"method": "PBE+D3", "program": "our DFT code", "values": {"volume": 27.63, "a": 9.776, "c": 12.017}, "minus_measured": {"volume": -0.33, "a": -0.044, "c": -0.037}, "volume_above_measured_percent": -1.2, "vCPU_hours": 0.44, "longest_run": "Our DFT code, PBE+D3 single point (36 atoms, 18 k-points, spin-polarised): 59 s on 4 vCPUs (AMD EPYC)"}, {"method": "rev-vdW-DF2", "program": "VASP 6.6.1", "values": {"volume": 27.79, "a": 9.794, "c": 12.043}, "minus_measured": {"volume": -0.17, "a": -0.026, "c": -0.011}, "volume_above_measured_percent": -0.6}, {"method": "revPBE+D3", "program": "our DFT code", "values": {"volume": 27.42, "a": 9.744, "c": 12.003}, "minus_measured": {"volume": -0.54, "a": -0.076, "c": -0.051}, "volume_above_measured_percent": -2.0, "vCPU_hours": 0.58, "longest_run": "Our DFT code, revPBE+D3 single point (36 atoms, 18 k-points, spin-polarised): 60 s on 4 vCPUs (AMD EPYC)"}, {"method": "rVV10", "program": "VASP 6.6.1", "values": {"volume": 28.34, "a": 9.865, "c": 12.107}, "minus_measured": {"volume": 0.38, "a": 0.045, "c": 0.053}, "volume_above_measured_percent": 1.4}, {"method": "vdW-DF-cx", "program": "VASP 6.6.1", "values": {"volume": 27.3, "a": 9.728, "c": 11.992}, "minus_measured": {"volume": -0.66, "a": -0.092, "c": -0.062}, "volume_above_measured_percent": -2.4}, {"method": "vdW-DF2", "program": "VASP 6.6.1", "values": {"volume": 30.62, "a": 10.147, "c": 12.362}, "minus_measured": {"volume": 2.66, "a": 0.327, "c": 0.308}, "volume_above_measured_percent": 9.5}, {"method": "vdW-DF3-opt2", "program": "VASP 6.6.1", "values": {"volume": 27.51, "a": 9.759, "c": 12.009}, "minus_measured": {"volume": -0.45, "a": -0.061, "c": -0.045}, "volume_above_measured_percent": -1.6}], "meta-GGAs": [{"method": "LAK", "program": "VASP 6.6.1", "values": {"volume": 29.3, "a": 9.973, "c": 12.246}, "minus_measured": {"volume": 1.34, "a": 0.153, "c": 0.192}, "volume_above_measured_percent": 4.8}, {"method": "MS2", "program": "VASP 6.6.1", "values": {"volume": 28.54, "a": 9.877, "c": 12.161}, "minus_measured": {"volume": 0.58, "a": 0.057, "c": 0.107}, "volume_above_measured_percent": 2.1}, {"method": "r²SCAN", "program": "our DFT code", "values": {"volume": 28.63, "a": 9.893, "c": 12.159}, "minus_measured": {"volume": 0.67, "a": 0.073, "c": 0.105}, "volume_above_measured_percent": 2.4, "vCPU_hours": 0.61, "longest_run": "Our DFT code, r²SCAN single point with band energies (36 atoms, 18 k-points, bands at 24 k-points): 41 s on 16 vCPUs (AMD EPYC)"}, {"method": "r²SCAN", "program": "VASP 6.6.1", "values": {"volume": 28.65, "a": 9.894, "c": 12.165}, "minus_measured": {"volume": 0.69, "a": 0.074, "c": 0.111}, "volume_above_measured_percent": 2.4}, {"method": "r²SCAN", "program": "ABINIT 10.8.3", "values": {"volume": 28.91, "a": 9.925, "c": 12.201}, "minus_measured": {"volume": 0.95, "a": 0.105, "c": 0.147}, "volume_above_measured_percent": 3.4}, {"method": "r²SCAN+D3", "program": "our DFT code", "values": {"volume": 27.88, "a": 9.8, "c": 12.067}, "minus_measured": {"volume": -0.08, "a": -0.02, "c": 0.013}, "volume_above_measured_percent": -0.3, "vCPU_hours": 0.82, "longest_run": "Our DFT code, r²SCAN+D3 relaxation (36 atoms, 18 k-points, 7 steps): 42 s on 16 vCPUs (AMD EPYC)"}, {"method": "r²SCAN+D4", "program": "our DFT code", "values": {"volume": 28.09, "a": 9.826, "c": 12.092}, "minus_measured": {"volume": 0.13, "a": 0.006, "c": 0.038}, "volume_above_measured_percent": 0.4, "vCPU_hours": 0.91, "longest_run": "Our DFT code, r²SCAN+D4 single point with band energies (36 atoms, 18 k-points, bands at 36 k-points): 60 s on 16 vCPUs (AMD EPYC)"}, {"method": "r²SCAN+rVV10", "program": "our DFT code", "values": {"volume": 27.78, "a": 9.787, "c": 12.058}, "minus_measured": {"volume": -0.18, "a": -0.033, "c": 0.004}, "volume_above_measured_percent": -0.6, "vCPU_hours": 0.84, "longest_run": "Our DFT code, r²SCAN+rVV10 single point with band energies (36 atoms, 18 k-points, bands at 26 k-points): 51 s on 16 vCPUs (AMD EPYC)"}, {"method": "r²SCAN-L", "program": "VASP 6.6.1", "values": {"volume": 28.36, "a": 9.865, "c": 12.114}, "minus_measured": {"volume": 0.4, "a": 0.045, "c": 0.06}, "volume_above_measured_percent": 1.4}, {"method": "SCAN", "program": "VASP 6.6.1", "values": {"volume": 28.42, "a": 9.868, "c": 12.131}, "minus_measured": {"volume": 0.46, "a": 0.048, "c": 0.077}, "volume_above_measured_percent": 1.6}], "hybrid functionals": [{"method": "B3LYP", "program": "our DFT code", "values": {"volume": 30.68, "a": 10.159, "c": 12.355}, "minus_measured": {"volume": 2.72, "a": 0.339, "c": 0.301}, "volume_above_measured_percent": 9.7, "vCPU_hours": 1.5, "longest_run": "Our DFT code, B3LYP relaxation (36 atoms, 2×2×2 k-mesh, 7 steps): 90 s on 32 vCPUs (Intel Xeon)"}, {"method": "HSE06", "program": "our DFT code", "values": {"volume": 28.94, "a": 9.936, "c": 12.184}, "minus_measured": {"volume": 0.98, "a": 0.116, "c": 0.13}, "volume_above_measured_percent": 3.5, "vCPU_hours": 1.8, "longest_run": "Our DFT code, HSE06 relaxation (36 atoms, 2×2×2 k-mesh, 7 steps): 88 s on 32 vCPUs (Intel Xeon)"}, {"method": "HSE06", "program": "VASP 6.6.1", "values": {"volume": 28.76, "a": 9.901, "c": 12.196}, "minus_measured": {"volume": 0.8, "a": 0.081, "c": 0.142}, "volume_above_measured_percent": 2.9}, {"method": "HSE06+D3", "program": "our DFT code", "values": {"volume": 26.87, "a": 9.679, "c": 11.922}, "minus_measured": {"volume": -1.09, "a": -0.141, "c": -0.132}, "volume_above_measured_percent": -3.9, "vCPU_hours": 2.0, "longest_run": "Our DFT code, HSE06+D3 relaxation (36 atoms, 2×2×2 k-mesh, 7 steps): 1.8 min on 32 vCPUs (Intel Xeon)"}, {"method": "HSEsol", "program": "our DFT code", "values": {"volume": 27.53, "a": 9.761, "c": 12.012}, "minus_measured": {"volume": -0.43, "a": -0.059, "c": -0.042}, "volume_above_measured_percent": -1.6, "vCPU_hours": 4.9, "longest_run": "Our DFT code, HSEsol relaxation (36 atoms, 2×2×2 k-mesh, 6 steps): 6.7 min on 32 vCPUs (AMD EPYC)"}, {"method": "PBE0", "program": "our DFT code", "values": {"volume": 28.86, "a": 9.925, "c": 12.18}, "minus_measured": {"volume": 0.9, "a": 0.105, "c": 0.126}, "volume_above_measured_percent": 3.2, "vCPU_hours": 1.4, "longest_run": "Our DFT code, PBE0 relaxation (36 atoms, 2×2×2 k-mesh, 7 steps): 64 s on 32 vCPUs (AMD EPYC)"}, {"method": "r²SCAN0", "program": "our DFT code", "values": {"volume": 28.48, "a": 9.874, "c": 12.141}, "minus_measured": {"volume": 0.52, "a": 0.054, "c": 0.087}, "volume_above_measured_percent": 1.8, "vCPU_hours": 1.6, "longest_run": "Our DFT code, r²SCAN0 relaxation (36 atoms, 2×2×2 k-mesh, 6 steps): 69 s on 32 vCPUs (AMD EPYC)"}, {"method": "r²SCANh", "program": "our DFT code", "values": {"volume": 28.57, "a": 9.886, "c": 12.152}, "minus_measured": {"volume": 0.61, "a": 0.066, "c": 0.098}, "volume_above_measured_percent": 2.2, "vCPU_hours": 1.3, "longest_run": "Our DFT code, r²SCANh relaxation (36 atoms, 2×2×2 k-mesh, 5 steps): 56 s on 32 vCPUs (Intel Xeon)"}]}, "without_a_value": [{"methods": ["revTPSS in VASP"], "why": "It gave no result. It was stopped before it finished."}, {"methods": ["OFR2 in VASP"], "why": "Our set-up doesn't run it."}]}